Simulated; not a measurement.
{"formula": "ZrS3", "space_group": "P2_1/m", "property": "formation and cohesive energy", "units": {"formation energy": "eV per atom", "cohesive energy": "eV per atom"}, "notes": ["A measured enthalpy of formation is usually for about 298 K, and from the elements in their standard states. It includes zero-point motion and the heat that the compound and its elements take up from 0 K, which a calculated formation energy leaves out.", "The starting structure is a calculated one from the Materials Project, with 8 atoms in the primitive cell.", "A method without structure_from relaxed the crystal itself. Its time sums all of its runs on this crystal, with any search of magnetic orders. A method with structure_from starts from that ground state, whose runs its time leaves out, and so does one with relaxed_again_from, which then relaxes the crystal by its own method. Runs on elements and free atoms, which many crystals share, are mostly left out too. Machines differ, so like runs' times can differ severalfold. K-points are counted before symmetry."], "caution": "Some of these results are doubtful; see the notes after them.", "measured": [{"quantity": "enthalpy of formation", "value": -1.606, "conditions": "taken here to be of the form with space group P2_1/m", "source": "quoted by Tiwari et al., arXiv:2101.04767, 2021"}, {"quantity": "cohesive energy", "value": 5.31, "conditions": "as an enthalpy, which we made from the first enthalpy of formation above and the elements' measured enthalpies of atomisation at 298 K", "source": "for the elements, McBride et al., NASA Glenn Coefficients for Calculating Thermodynamic Properties of Individual Species, 2002; Cox et al., CODATA Key Values for Thermodynamics, 1989", "remark": "Vibrations, and the free atoms' spin–orbit coupling, usually put such a value below the cohesive energy that is calculated without them, most of all with light or with heavy elements."}], "calculated": {"the local density approximation": [{"method": "LDA", "program": "our DFT code", "notes": ["Its PAW files were made for PBE, and in tests two programs' LDA formation energies typically differed by 0.01 eV per atom, and by 0.02 in oxides."], "values": {"formation energy": -1.333}, "minus_measured": {"formation energy": 0.273}, "vCPU_hours": 0.14, "longest_run": "Our DFT code, LDA relaxation (8 atoms, 120 k-points, 8 steps): 19 s on 4 vCPUs (AMD EPYC)"}], "GGAs": [{"method": "BLYP", "program": "our DFT code", "caution": "Some of these results are doubtful; see the notes after them.", "values": {"formation energy": -1.241}, "minus_measured": {"formation energy": 0.365}, "vCPU_hours": 0.1, "longest_run": "Our DFT code, BLYP relaxation (8 atoms, 60 k-points, 30 steps): 46 s on 4 vCPUs (AMD EPYC)", "notes_on_the_results": {"notes": ["Its relaxation moved far from the starting structure, so its bonding may differ from the real crystal's."]}}, {"method": "PBE", "program": "our DFT code", "values": {"formation energy": -1.235}, "minus_measured": {"formation energy": 0.371}, "vCPU_hours": 0.063, "longest_run": "Our DFT code, PBE relaxation (8 atoms, 60 k-points, 10 steps): 17 s on 4 vCPUs (AMD EPYC)"}, {"method": "PBEsol", "program": "our DFT code", "values": {"formation energy": -1.296}, "minus_measured": {"formation energy": 0.31}, "vCPU_hours": 0.088, "longest_run": "Our DFT code, PBEsol relaxation (8 atoms, 60 k-points, 9 steps): 15 s on 4 vCPUs (AMD EPYC)"}, {"method": "revPBE", "program": "our DFT code", "caution": "Some of these results are doubtful; see the notes after them.", "values": {"formation energy": -1.166}, "minus_measured": {"formation energy": 0.44}, "vCPU_hours": 0.13, "longest_run": "Our DFT code, revPBE relaxation (8 atoms, 60 k-points, 20 steps): 28 s on 4 vCPUs (AMD EPYC)", "notes_on_the_results": {"notes": ["Its relaxed structure has space group Pmmn."]}}, {"method": "RPBE", "program": "our DFT code", "caution": "Some of these results are doubtful; see the notes after them.", "values": {"formation energy": -1.156}, "minus_measured": {"formation energy": 0.45}, "vCPU_hours": 0.087, "longest_run": "Our DFT code, RPBE relaxation (8 atoms, 60 k-points, 12 steps): 23 s on 4 vCPUs (AMD EPYC)", "notes_on_the_results": {"notes": ["Its relaxed structure has space group Pmmn."]}}], "GGAs with dispersion forces": [{"method": "BEEF-vdW", "program": "VASP 6.6.1", "values": {"formation energy": -1.242}, "minus_measured": {"formation energy": 0.364}}, {"method": "optB86b-vdW", "program": "VASP 6.6.1", "values": {"formation energy": -1.333}, "minus_measured": {"formation energy": 0.273}}, {"method": "optB88-vdW", "program": "VASP 6.6.1", "values": {"formation energy": -1.353}, "minus_measured": {"formation energy": 0.253}}, {"method": "PBE+D3", "program": "our DFT code", "values": {"formation energy": -1.304}, "minus_measured": {"formation energy": 0.302}, "vCPU_hours": 0.063, "longest_run": "Our DFT code, PBE+D3 relaxation (8 atoms, 60 k-points, 8 steps): 11 s on 4 vCPUs (Intel Xeon)"}, {"method": "rev-vdW-DF2", "program": "VASP 6.6.1", "values": {"formation energy": -1.33}, "minus_measured": {"formation energy": 0.276}}, {"method": "revPBE+D3", "program": "our DFT code", "values": {"formation energy": -1.335}, "minus_measured": {"formation energy": 0.271}, "vCPU_hours": 0.068, "longest_run": "Our DFT code, revPBE+D3 relaxation (8 atoms, 60 k-points, 8 steps): 12 s on 4 vCPUs (AMD EPYC)"}, {"method": "rVV10", "program": "VASP 6.6.1", "values": {"formation energy": -1.283}, "minus_measured": {"formation energy": 0.323}}, {"method": "vdW-DF-cx", "program": "VASP 6.6.1", "values": {"formation energy": -1.334}, "minus_measured": {"formation energy": 0.272}}, {"method": "vdW-DF2", "program": "VASP 6.6.1", "values": {"formation energy": -1.32}, "minus_measured": {"formation energy": 0.286}}, {"method": "vdW-DF3-opt2", "program": "VASP 6.6.1", "values": {"formation energy": -1.338}, "minus_measured": {"formation energy": 0.268}}], "meta-GGAs": [{"method": "LAK", "program": "VASP 6.6.1", "values": {"formation energy": -1.404}, "minus_measured": {"formation energy": 0.202}}, {"method": "MS2", "program": "VASP 6.6.1", "values": {"formation energy": -1.357}, "minus_measured": {"formation energy": 0.249}}, {"method": "OFR2", "program": "VASP 6.6.1", "notes": ["In our tests this functional took one or more elements, which it isn't run on, to energies that seem too low by over 0.1 eV per atom. A compound could do the same."], "values": {"formation energy": -1.361}, "minus_measured": {"formation energy": 0.245}}, {"method": "revTPSS", "program": "VASP 6.6.1", "notes": ["In our tests this functional took one or more elements, which it isn't run on, to energies that seem too low by over 0.1 eV per atom. A compound could do the same."], "caution": "Some of these results are doubtful; see the notes after them.", "values": {"formation energy": -1.308}, "minus_measured": {"formation energy": 0.298}, "notes_on_the_results": {"notes": ["Its relaxation moved far from the starting structure, so its bonding may differ from the real crystal's."]}}, {"method": "r²SCAN", "program": "our DFT code", "values": {"formation energy": -1.418, "cohesive energy": 5.06}, "minus_measured": {"formation energy": 0.188, "cohesive energy": -0.25}, "vCPU_hours": 0.058, "longest_run": "Our DFT code, r²SCAN relaxation (8 atoms, 60 k-points, 6 steps): 13 s on 4 vCPUs (AMD EPYC)", "notes_on_the_results": {"notes": ["Its formation energy is from ω-Zr (space group P6/mmm, lower in r²SCAN than its usual form) and orthorhombic S₈ (space group Fddd)."]}}, {"method": "r²SCAN+D3", "program": "our DFT code", "values": {"formation energy": -1.441}, "minus_measured": {"formation energy": 0.165}, "vCPU_hours": 0.068, "longest_run": "Our DFT code, r²SCAN+D3 relaxation (8 atoms, 60 k-points, 8 steps): 13 s on 4 vCPUs (Intel Xeon)"}, {"method": "r²SCAN+D4", "program": "our DFT code", "values": {"formation energy": -1.44}, "minus_measured": {"formation energy": 0.166}, "vCPU_hours": 0.071, "longest_run": "Our DFT code, r²SCAN+D4 relaxation (8 atoms, 60 k-points, 8 steps): 13 s on 4 vCPUs (Intel Xeon)"}, {"method": "r²SCAN+rVV10", "program": "our DFT code", "values": {"formation energy": -1.439, "cohesive energy": 5.24}, "minus_measured": {"formation energy": 0.167, "cohesive energy": -0.07}, "vCPU_hours": 0.067, "longest_run": "Our DFT code, r²SCAN+rVV10 relaxation (8 atoms, 60 k-points, 8 steps): 7 s on 4 vCPUs (AMD EPYC)", "notes_on_the_results": {"notes": ["Its formation energy is from ω-Zr (space group P6/mmm, lower in r²SCAN+rVV10 than its usual form) and orthorhombic S₈ (space group Fddd)."]}}, {"method": "r²SCAN-L", "program": "VASP 6.6.1", "notes": ["In our tests this functional took one or more elements, which it isn't run on, to energies that seem too low by over 0.1 eV per atom. A compound could do the same."], "values": {"formation energy": -1.38}, "minus_measured": {"formation energy": 0.226}}, {"method": "SCAN", "program": "VASP 6.6.1", "values": {"formation energy": -1.425}, "minus_measured": {"formation energy": 0.181}}], "hybrid functionals": [{"method": "B3LYP", "program": "our DFT code", "caution": "Some of these results are doubtful; see the notes after them.", "values": {"formation energy": -1.383}, "minus_measured": {"formation energy": 0.223}, "vCPU_hours": 0.86, "longest_run": "Our DFT code, B3LYP relaxation (8 atoms, 32 k-points, 34 steps): 2.2 min on 16 vCPUs (AMD EPYC)", "notes_on_the_results": {"notes": ["Its relaxation moved far from the starting structure, so its bonding may differ from the real crystal's."]}}, {"method": "HSE06", "program": "our DFT code", "values": {"formation energy": -1.384}, "minus_measured": {"formation energy": 0.222}, "vCPU_hours": 0.28, "longest_run": "Our DFT code, HSE06 relaxation (8 atoms, 32 k-points, 9 steps): 30 s on 16 vCPUs (AMD EPYC)"}, {"method": "HSE06+D3", "program": "our DFT code", "values": {"formation energy": -1.438}, "minus_measured": {"formation energy": 0.168}, "vCPU_hours": 0.24, "longest_run": "Our DFT code, HSE06+D3 relaxation (8 atoms, 32 k-points, 7 steps): 25 s on 16 vCPUs (AMD EPYC)"}, {"method": "HSEsol", "program": "our DFT code", "values": {"formation energy": -1.428}, "minus_measured": {"formation energy": 0.178}, "vCPU_hours": 0.85, "longest_run": "Our DFT code, HSEsol relaxation (8 atoms, 32 k-points, 7 steps): 2.1 min on 16 vCPUs (Intel Xeon)"}, {"method": "PBE0", "program": "our DFT code", "values": {"formation energy": -1.394}, "minus_measured": {"formation energy": 0.212}, "vCPU_hours": 0.34, "longest_run": "Our DFT code, PBE0 relaxation (8 atoms, 32 k-points, 9 steps): 44 s on 16 vCPUs (Intel Xeon)"}, {"method": "r²SCAN0", "program": "our DFT code", "values": {"formation energy": -1.502}, "minus_measured": {"formation energy": 0.104}, "vCPU_hours": 0.28, "longest_run": "Our DFT code, r²SCAN0 relaxation (8 atoms, 32 k-points, 8 steps): 28 s on 16 vCPUs (AMD EPYC)"}, {"method": "r²SCANh", "program": "our DFT code", "values": {"formation energy": -1.454}, "minus_measured": {"formation energy": 0.152}, "vCPU_hours": 0.37, "longest_run": "Our DFT code, r²SCANh relaxation (8 atoms, 32 k-points, 5 steps): 52 s on 16 vCPUs (Intel Xeon)"}]}, "without_a_value": [{"methods": ["AM05 in VASP"], "why": "It gave no result. The electrons did not reach self-consistency."}], "notes_on_the_results": {"notes_on_several_methods": [{"methods": ["BLYP", "revPBE", "RPBE", "B3LYP"], "note": "Its layers, chains or molecules are all but unbound in this functional, so its volume probably depends on where the relaxation stopped."}]}}